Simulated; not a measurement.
{"formula": "ThOTe", "space_group": "P4/nmm", "property": "cell", "units": {"volume": "Å³ per atom", "a": "Å", "c": "Å"}, "notes": ["The measured volume is a single paper's, mostly at room temperature, and other papers' can differ from it by 1 or 2%.", "A calculated cell leaves out zero-point and thermal expansion, unless its method names them.", "The starting structure is a measured one from the Crystallography Open Database, with 6 atoms in the primitive cell.", "A method without structure_from relaxed the crystal itself. Its time sums all of its runs on this crystal, with any search of magnetic orders. A method with structure_from starts from that ground state, whose runs its time leaves out, and so does one with relaxed_again_from, which then relaxes the crystal by its own method. Runs on elements and free atoms, which many crystals share, are mostly left out too. Machines differ, so like runs' times can differ severalfold. K-points are counted before symmetry."], "caution": "Some of these results are doubtful; see the notes after them.", "measured": [{"quantity": "volume", "value": 21.46, "conditions": "at an unlisted temperature", "source": "Beck and Dausch, Zeitschrift für anorganische und allgemeine Chemie 571, 162, 1989; COD 1539644"}, {"quantity": "a", "value": 4.128, "conditions": "at an unlisted temperature", "source": "Beck and Dausch, Zeitschrift für anorganische und allgemeine Chemie 571, 162, 1989; COD 1539644"}, {"quantity": "c", "value": 7.558, "conditions": "at an unlisted temperature", "source": "Beck and Dausch, Zeitschrift für anorganische und allgemeine Chemie 571, 162, 1989; COD 1539644"}], "calculated": {"the local density approximation": [{"method": "LDA", "program": "our DFT code", "values": {"volume": 20.61, "a": 4.079, "c": 7.433}, "minus_measured": {"volume": -0.85, "a": -0.049, "c": -0.125}, "volume_above_measured_percent": -4.0, "vCPU_hours": 0.21, "longest_run": "Our DFT code, LDA relaxation (6 atoms, 294 k-points, 5 steps): 20 s on 4 vCPUs (AMD EPYC)"}], "GGAs": [{"method": "AM05", "program": "VASP 6.6.1", "values": {"volume": 21.05, "a": 4.1, "c": 7.513}, "minus_measured": {"volume": -0.41, "a": -0.028, "c": -0.045}, "volume_above_measured_percent": -2.0}, {"method": "BLYP", "program": "our DFT code", "caution": "Some of these results are doubtful; see the notes after them.", "values": {"volume": 42.03}, "minus_measured": {"volume": 20.57}, "volume_above_measured_percent": 95.8, "vCPU_hours": 0.25, "longest_run": "Our DFT code, BLYP relaxation (6 atoms, 128 k-points, 31 steps): 81 s on 4 vCPUs (AMD EPYC)"}, {"method": "PBE", "program": "VASP 6.6.1", "values": {"volume": 22.02, "a": 4.136, "c": 7.723}, "minus_measured": {"volume": 0.56, "a": 0.008, "c": 0.165}, "volume_above_measured_percent": 2.6}, {"method": "PBE", "program": "our DFT code", "values": {"volume": 21.99, "a": 4.136, "c": 7.715}, "minus_measured": {"volume": 0.53, "a": 0.008, "c": 0.157}, "volume_above_measured_percent": 2.5, "vCPU_hours": 0.14, "longest_run": "Our DFT code, PBE relaxation (6 atoms, 128 k-points, 9 steps): 31 s on 4 vCPUs (AMD EPYC)"}, {"method": "PBEsol", "program": "our DFT code", "values": {"volume": 21.02, "a": 4.1, "c": 7.503}, "minus_measured": {"volume": -0.44, "a": -0.028, "c": -0.055}, "volume_above_measured_percent": -2.1, "vCPU_hours": 0.15, "longest_run": "Our DFT code, PBEsol single point (6 atoms, 720 k-points): 17 s on 4 vCPUs (AMD EPYC)"}, {"method": "PBEsol", "program": "VASP 6.6.1", "values": {"volume": 21.05, "a": 4.103, "c": 7.501}, "minus_measured": {"volume": -0.41, "a": -0.025, "c": -0.057}, "volume_above_measured_percent": -2.0}, {"method": "revPBE", "program": "our DFT code", "caution": "Some of these results are doubtful; see the notes after them.", "values": {"volume": 33.67}, "minus_measured": {"volume": 12.21}, "volume_above_measured_percent": 56.8, "vCPU_hours": 0.18, "longest_run": "Our DFT code, revPBE relaxation (6 atoms, 128 k-points, 18 steps): 33 s on 4 vCPUs (AMD EPYC)"}, {"method": "RPBE", "program": "our DFT code", "caution": "Some of these results are doubtful; see the notes after them.", "values": {"volume": 31.46}, "minus_measured": {"volume": 10.0}, "volume_above_measured_percent": 46.6, "vCPU_hours": 0.16, "longest_run": "Our DFT code, RPBE relaxation (6 atoms, 128 k-points, 14 steps): 23 s on 4 vCPUs (AMD EPYC)"}], "GGAs with dispersion forces": [{"method": "BEEF-vdW", "program": "VASP 6.6.1", "caution": "Some of these results are doubtful; see the notes after them.", "values": {"volume": 24.61, "a": 4.056, "c": 8.974}, "minus_measured": {"volume": 3.15, "a": -0.072, "c": 1.416}, "volume_above_measured_percent": 14.6}, {"method": "optB86b-vdW", "program": "VASP 6.6.1", "values": {"volume": 21.56, "a": 4.132, "c": 7.578}, "minus_measured": {"volume": 0.1, "a": 0.004, "c": 0.02}, "volume_above_measured_percent": 0.5}, {"method": "optB88-vdW", "program": "VASP 6.6.1", "values": {"volume": 21.98, "a": 4.148, "c": 7.665}, "minus_measured": {"volume": 0.52, "a": 0.02, "c": 0.107}, "volume_above_measured_percent": 2.4}, {"method": "rev-vdW-DF2", "program": "VASP 6.6.1", "values": {"volume": 21.6, "a": 4.134, "c": 7.584}, "minus_measured": {"volume": 0.14, "a": 0.006, "c": 0.026}, "volume_above_measured_percent": 0.6}, {"method": "rVV10", "program": "VASP 6.6.1", "values": {"volume": 22.65, "a": 4.173, "c": 7.803}, "minus_measured": {"volume": 1.19, "a": 0.045, "c": 0.245}, "volume_above_measured_percent": 5.5}, {"method": "vdW-DF-cx", "program": "VASP 6.6.1", "values": {"volume": 21.24, "a": 4.118, "c": 7.515}, "minus_measured": {"volume": -0.22, "a": -0.01, "c": -0.043}, "volume_above_measured_percent": -1.0}, {"method": "vdW-DF2", "program": "VASP 6.6.1", "caution": "Some of these results are doubtful; see the notes after them.", "values": {"volume": 26.62, "a": 4.131, "c": 9.359}, "minus_measured": {"volume": 5.16, "a": 0.003, "c": 1.801}, "volume_above_measured_percent": 24.0}, {"method": "vdW-DF3-opt2", "program": "VASP 6.6.1", "values": {"volume": 21.51, "a": 4.13, "c": 7.564}, "minus_measured": {"volume": 0.05, "a": 0.002, "c": 0.006}, "volume_above_measured_percent": 0.2}], "meta-GGAs": [{"method": "LAK", "program": "VASP 6.6.1", "caution": "Some of these results are doubtful; see the notes after them.", "values": {"volume": 25.99, "a": 4.071, "c": 9.407}, "minus_measured": {"volume": 4.53, "a": -0.057, "c": 1.849}, "volume_above_measured_percent": 21.1}, {"method": "MS2", "program": "VASP 6.6.1", "values": {"volume": 21.14, "a": 4.114, "c": 7.495}, "minus_measured": {"volume": -0.32, "a": -0.014, "c": -0.063}, "volume_above_measured_percent": -1.5}, {"method": "revTPSS", "program": "VASP 6.6.1", "values": {"volume": 21.47, "a": 4.134, "c": 7.54}, "minus_measured": {"volume": 0.01, "a": 0.006, "c": -0.018}, "volume_above_measured_percent": 0.0}, {"method": "r²SCAN", "program": "our DFT code", "caution": "Some of these results are doubtful; see the notes after them.", "values": {"volume": 24.4, "a": 4.041, "c": 8.969}, "minus_measured": {"volume": 2.94, "a": -0.087, "c": 1.411}, "volume_above_measured_percent": 13.7, "vCPU_hours": 0.094, "longest_run": "Our DFT code, r²SCAN relaxation (6 atoms, 294 k-points, 3 steps): 15 s on 4 vCPUs (Intel Xeon 6975P-C)"}, {"method": "r²SCAN", "program": "VASP 6.6.1", "caution": "Some of these results are doubtful; see the notes after them.", "values": {"volume": 24.39, "a": 4.041, "c": 8.962}, "minus_measured": {"volume": 2.93, "a": -0.087, "c": 1.404}, "volume_above_measured_percent": 13.6}, {"method": "r²SCAN+D4", "program": "our DFT code", "values": {"volume": 21.82, "a": 4.126, "c": 7.69}, "minus_measured": {"volume": 0.36, "a": -0.002, "c": 0.132}, "volume_above_measured_percent": 1.7, "vCPU_hours": 0.16, "longest_run": "Our DFT code, r²SCAN+D4 relaxation (6 atoms, 128 k-points, 9 steps): 25 s on 4 vCPUs (AMD EPYC)"}, {"method": "r²SCAN+rVV10", "program": "our DFT code", "values": {"volume": 21.71, "a": 4.129, "c": 7.642}, "minus_measured": {"volume": 0.25, "a": 0.001, "c": 0.084}, "volume_above_measured_percent": 1.1, "vCPU_hours": 0.13, "longest_run": "Our DFT code, r²SCAN+rVV10 relaxation (6 atoms, 128 k-points, 8 steps): 17 s on 4 vCPUs (Intel Xeon Platinum 8488C)"}, {"method": "SCAN", "program": "VASP 6.6.1", "values": {"volume": 21.73, "a": 4.13, "c": 7.646}, "minus_measured": {"volume": 0.27, "a": 0.002, "c": 0.088}, "volume_above_measured_percent": 1.3}], "hybrid functionals": [{"method": "B3LYP", "program": "our DFT code", "caution": "Some of these results are doubtful; see the notes after them.", "values": {"volume": 38.85}, "minus_measured": {"volume": 17.39}, "volume_above_measured_percent": 81.0, "vCPU_hours": 1.4, "longest_run": "Our DFT code, B3LYP relaxation (6 atoms, 75 k-points, 22 steps): 3.9 min on 16 vCPUs (AMD EPYC)"}, {"method": "HSE06", "program": "our DFT code", "caution": "Some of these results are doubtful; see the notes after them.", "values": {"volume": 24.44, "a": 4.016, "c": 9.094}, "minus_measured": {"volume": 2.98, "a": -0.112, "c": 1.536}, "volume_above_measured_percent": 13.9, "vCPU_hours": 0.38, "longest_run": "Our DFT code, HSE06 single point (6 atoms, 147 k-points): 27 s on 16 vCPUs (Intel Xeon)"}, {"method": "HSE06", "program": "VASP 6.6.1", "caution": "Some of these results are doubtful; see the notes after them.", "values": {"volume": 24.04, "a": 4.017, "c": 8.938}, "minus_measured": {"volume": 2.58, "a": -0.111, "c": 1.38}, "volume_above_measured_percent": 12.0}, {"method": "HSE06+D3", "program": "our DFT code", "values": {"volume": 20.6, "a": 4.083, "c": 7.414}, "minus_measured": {"volume": -0.86, "a": -0.045, "c": -0.144}, "volume_above_measured_percent": -4.0, "vCPU_hours": 0.41, "longest_run": "Our DFT code, HSE06+D3 relaxation (6 atoms, 64 k-points, 6 steps): 31 s on 16 vCPUs (AMD EPYC)"}, {"method": "HSEsol", "program": "our DFT code", "values": {"volume": 20.99, "a": 4.099, "c": 7.496}, "minus_measured": {"volume": -0.47, "a": -0.029, "c": -0.062}, "volume_above_measured_percent": -2.2, "vCPU_hours": 2.7, "longest_run": "Our DFT code, HSEsol relaxation (6 atoms, 75 k-points, 14 steps): 5.9 min on 16 vCPUs (Intel Xeon)"}, {"method": "PBE0", "program": "our DFT code", "caution": "Some of these results are doubtful; see the notes after them.", "values": {"volume": 24.33, "a": 4.018, "c": 9.042}, "minus_measured": {"volume": 2.87, "a": -0.11, "c": 1.484}, "volume_above_measured_percent": 13.4, "vCPU_hours": 0.5, "longest_run": "Our DFT code, PBE0 relaxation (6 atoms, 75 k-points, 7 steps): 74 s on 16 vCPUs (Intel Xeon)"}, {"method": "r²SCAN0", "program": "our DFT code", "caution": "Some of these results are doubtful; see the notes after them.", "values": {"volume": 24.25, "a": 4.025, "c": 8.981}, "minus_measured": {"volume": 2.79, "a": -0.103, "c": 1.423}, "volume_above_measured_percent": 13.0, "vCPU_hours": 0.42, "longest_run": "Our DFT code, r²SCAN0 relaxation (6 atoms, 75 k-points, 5 steps): 54 s on 16 vCPUs (Intel Xeon)"}, {"method": "r²SCANh", "program": "our DFT code", "caution": "Some of these results are doubtful; see the notes after them.", "values": {"volume": 24.35, "a": 4.035, "c": 8.974}, "minus_measured": {"volume": 2.89, "a": -0.093, "c": 1.416}, "volume_above_measured_percent": 13.4, "vCPU_hours": 0.42, "longest_run": "Our DFT code, r²SCANh relaxation (6 atoms, 75 k-points, 5 steps): 55 s on 16 vCPUs (AMD EPYC)"}]}, "without_a_value": [{"methods": ["revPBE+D3 in our DFT code"]}, {"methods": ["r²SCAN+D3 in our DFT code"]}, {"methods": ["r²SCAN in ABINIT"]}, {"methods": ["PBE+D3 in our DFT code"]}, {"methods": ["r²SCAN-L in VASP"], "why": "Our set-up doesn't run it."}, {"methods": ["OFR2 in VASP"], "why": "Our set-up doesn't run it."}], "notes_on_the_results": {"notes_on_several_methods": [{"methods": ["BLYP", "revPBE", "RPBE", "BEEF-vdW", "vdW-DF2", "LAK", "r²SCAN", "B3LYP", "HSE06", "PBE0", "r²SCAN0", "r²SCANh"], "note": "Its relaxation moved far from the starting structure, so its bonding may differ from the real crystal's."}]}}